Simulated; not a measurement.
{"formula": "ScIr2", "space_group": "Fd-3m", "property": "formation and cohesive energy", "units": {"formation energy": "eV per atom", "cohesive energy": "eV per atom"}, "notes": ["A measured enthalpy of formation is usually for about 298 K, and from the elements in their standard states. It includes zero-point motion and the heat that the compound and its elements take up from 0 K, which a calculated formation energy leaves out.", "The measured volume is a single paper's, mostly at room temperature, and other papers' can differ from it by 1 or 2%.", "The starting structure is a measured one from the Crystallography Open Database, with 6 atoms in the primitive cell.", "A method without structure_from relaxed the crystal itself. Its time sums all of its runs on this crystal, with any search of magnetic orders. A method with structure_from starts from that ground state, whose runs its time leaves out, and so does one with relaxed_again_from, which then relaxes the crystal by its own method. Runs on elements and free atoms, which many crystals share, are mostly left out too. Machines differ, so like runs' times can differ severalfold. K-points are counted before symmetry."], "notes_on_several_methods": [{"methods": ["r²SCAN", "r²SCAN, corrected for spin–orbit coupling"], "note": "Its formation energy is from hcp Sc (space group P6_3/mmc, ferromagnetic in r²SCAN, unlike the real metal; the moments lower it by about 40 meV per atom) and fcc Ir (space group Fm-3m)."}], "measured": [{"quantity": "enthalpy of formation", "value": -0.687, "conditions": "by direct synthesis calorimetry, taken here to be of the form with space group Fd-3m", "source": "Selhaoui and Kleppa, Journal of Alloys and Compounds, 1993"}, {"quantity": "cohesive energy", "value": 6.59, "conditions": "as an enthalpy, which we made from the first enthalpy of formation above and the elements' measured enthalpies of atomisation at 298 K", "source": "for the elements, McBride et al., NASA Glenn Coefficients for Calculating Thermodynamic Properties of Individual Species, 2002; Li, A Compendium of Geochemistry, 2000, Table I-2, mostly from the NBS tables of 1982", "remark": "Vibrations, and the free atoms' spin–orbit coupling, usually put such a value below the cohesive energy that is calculated without them, most of all with light or with heavy elements."}], "calculated": {"learned potentials": [{"method": "MACE-MPA-0 (a learned potential that was trained on PBE), at its own relaxed structure and not DFT's", "program": "UPET 0.3.1; MACE 0.3.16; ASE 3.30", "values": {"formation energy": -0.743}, "minus_measured": {"formation energy": -0.056}, "vCPU_hours": 0.23, "longest_run": "The learned potentials MACE-MPA-0, PET-MAD, PET-OMat and PET-OMATPES, relaxation in each (8 atoms): 33 s on 4 vCPUs (AMD EPYC)", "time_is_shared_with": ["PET-MAD", "PET-OMATPES", "PET-OMat"]}, {"method": "PET-MAD (a learned potential that was trained on r²SCAN), at its own relaxed structure and not DFT's", "program": "UPET 0.3.1; MACE 0.3.16; ASE 3.30", "values": {"formation energy": -0.825}, "minus_measured": {"formation energy": -0.138}, "vCPU_hours": 0.23, "longest_run": "The learned potentials MACE-MPA-0, PET-MAD, PET-OMat and PET-OMATPES, relaxation in each (8 atoms): 33 s on 4 vCPUs (AMD EPYC)", "time_is_shared_with": ["PET-OMATPES", "PET-OMat", "MACE-MPA-0"]}, {"method": "PET-OMat (a learned potential that was trained on PBE), at its own relaxed structure and not DFT's", "program": "UPET 0.3.1; MACE 0.3.16; ASE 3.30", "values": {"formation energy": -0.749}, "minus_measured": {"formation energy": -0.062}, "vCPU_hours": 0.23, "longest_run": "The learned potentials MACE-MPA-0, PET-MAD, PET-OMat and PET-OMATPES, relaxation in each (8 atoms): 33 s on 4 vCPUs (AMD EPYC)", "time_is_shared_with": ["PET-MAD", "PET-OMATPES", "MACE-MPA-0"]}, {"method": "PET-OMATPES (a learned potential that was trained on r²SCAN), at its own relaxed structure and not DFT's", "program": "UPET 0.3.1; MACE 0.3.16; ASE 3.30", "values": {"formation energy": -0.808}, "minus_measured": {"formation energy": -0.121}, "vCPU_hours": 0.23, "longest_run": "The learned potentials MACE-MPA-0, PET-MAD, PET-OMat and PET-OMATPES, relaxation in each (8 atoms): 33 s on 4 vCPUs (AMD EPYC)", "time_is_shared_with": ["PET-MAD", "PET-OMat", "MACE-MPA-0"]}], "the local density approximation": [{"method": "LDA", "program": "our DFT code", "notes": ["Its PAW files were made for PBE, and in tests two programs' LDA formation energies typically differed by 0.01 eV per atom, and by 0.02 in oxides."], "values": {"formation energy": -0.742}, "minus_measured": {"formation energy": -0.055}, "volume_above_measured_percent": -2.9, "vCPU_hours": 0.092, "longest_run": "Our DFT code, LDA single point (12 atoms, 216 k-points, spin-polarised, light settings): 23 s on 4 vCPUs (Intel Xeon)"}], "GGAs": [{"method": "AM05", "program": "VASP 6.6.1", "values": {"formation energy": -0.698}, "minus_measured": {"formation energy": -0.011}, "volume_above_measured_percent": -1.5}, {"method": "BLYP", "program": "our DFT code", "values": {"formation energy": -0.85}, "minus_measured": {"formation energy": -0.163}, "volume_above_measured_percent": 6.5, "vCPU_hours": 0.04, "longest_run": "Our DFT code, BLYP relaxation (6 atoms, 7×7×7 k-mesh, 5 steps): 7 s on 4 vCPUs (Intel Xeon)"}, {"method": "PBE", "program": "VASP 6.6.1", "values": {"formation energy": -0.749}, "minus_measured": {"formation energy": -0.062}, "volume_above_measured_percent": 2.2}, {"method": "PBE", "program": "our DFT code", "values": {"formation energy": -0.743}, "minus_measured": {"formation energy": -0.056}, "volume_above_measured_percent": 2.2, "vCPU_hours": 0.037, "longest_run": "Our DFT code, PBE single point with band energies (6 atoms, 432 k-points, bands at 83 k-points): 7 s on 4 vCPUs (Intel Xeon)"}, {"method": "PBEsol", "program": "our DFT code", "values": {"formation energy": -0.726}, "minus_measured": {"formation energy": -0.039}, "volume_above_measured_percent": -1.0, "vCPU_hours": 0.034, "longest_run": "Our DFT code, PBEsol single point with band energies (6 atoms, 432 k-points, bands at 96 k-points): 6 s on 4 vCPUs (Intel Xeon)"}, {"method": "PBEsol", "program": "VASP 6.6.1", "values": {"formation energy": -0.727}, "minus_measured": {"formation energy": -0.04}, "volume_above_measured_percent": -1.0}, {"method": "revPBE", "program": "our DFT code", "notes": ["Its formation energy is from hcp Sc (space group P6_3/mmc, ferromagnetic in revPBE, unlike the real metal) and fcc Ir (space group Fm-3m)."], "values": {"formation energy": -0.742}, "minus_measured": {"formation energy": -0.055}, "volume_above_measured_percent": 3.5, "vCPU_hours": 0.039, "longest_run": "Our DFT code, revPBE relaxation (6 atoms, 7×7×7 k-mesh, 5 steps): 6 s on 4 vCPUs (Intel Xeon)"}, {"method": "RPBE", "program": "our DFT code", "notes": ["Its formation energy is from hcp Sc (space group P6_3/mmc, ferromagnetic in RPBE, unlike the real metal) and fcc Ir (space group Fm-3m)."], "values": {"formation energy": -0.742}, "minus_measured": {"formation energy": -0.055}, "volume_above_measured_percent": 3.9, "vCPU_hours": 0.039, "longest_run": "Our DFT code, RPBE single point (6 atoms, 5×5×5 k-mesh, spin-polarised): 6 s on 4 vCPUs (Intel Xeon)"}], "GGAs with dispersion forces": [{"method": "BEEF-vdW", "program": "VASP 6.6.1", "notes": ["Its formation energy is from hcp Sc (space group P6_3/mmc, ferromagnetic in BEEF-vdW, unlike the real metal) and fcc Ir (space group Fm-3m)."], "values": {"formation energy": -0.725}, "minus_measured": {"formation energy": -0.038}, "volume_above_measured_percent": 3.0}, {"method": "optB86b-vdW", "program": "VASP 6.6.1", "values": {"formation energy": -0.745}, "minus_measured": {"formation energy": -0.058}, "volume_above_measured_percent": 0.6}, {"method": "optB88-vdW", "program": "VASP 6.6.1", "values": {"formation energy": -0.792}, "minus_measured": {"formation energy": -0.105}, "volume_above_measured_percent": 2.1}, {"method": "PBE+D3", "program": "our DFT code", "values": {"formation energy": -0.728}, "minus_measured": {"formation energy": -0.041}, "volume_above_measured_percent": -0.5, "vCPU_hours": 0.037, "longest_run": "Our DFT code, PBE+D3 single point with band energies (6 atoms, 432 k-points, bands at 96 k-points): 6 s on 4 vCPUs (Intel Xeon)"}, {"method": "rev-vdW-DF2", "program": "VASP 6.6.1", "values": {"formation energy": -0.743}, "minus_measured": {"formation energy": -0.056}, "volume_above_measured_percent": 0.8}, {"method": "revPBE+D3", "program": "our DFT code", "values": {"formation energy": -0.714}, "minus_measured": {"formation energy": -0.027}, "volume_above_measured_percent": -1.7, "vCPU_hours": 0.039, "longest_run": "Our DFT code, revPBE+D3 single point with band energies (6 atoms, 8×8×8 k-mesh, bands at 96 k-points): 6 s on 4 vCPUs (Intel Xeon)"}, {"method": "rVV10", "program": "VASP 6.6.1", "values": {"formation energy": -0.72}, "minus_measured": {"formation energy": -0.033}, "volume_above_measured_percent": 5.0}, {"method": "vdW-DF-cx", "program": "VASP 6.6.1", "values": {"formation energy": -0.729}, "minus_measured": {"formation energy": -0.042}, "volume_above_measured_percent": -0.5}, {"method": "vdW-DF2", "program": "VASP 6.6.1", "values": {"formation energy": -0.804}, "minus_measured": {"formation energy": -0.117}, "volume_above_measured_percent": 9.7}, {"method": "vdW-DF3-opt2", "program": "VASP 6.6.1", "values": {"formation energy": -0.742}, "minus_measured": {"formation energy": -0.055}, "volume_above_measured_percent": 0.5}, {"method": "BEEF-vdW, with its ensemble's spread", "program": "VASP 6.6.1", "relaxed_again_from": "r²SCAN", "uncertainty_of_the_calculation": {"formation energy": 0.11}, "values": {"formation energy": -0.725}, "minus_measured": {"formation energy": -0.038}}], "meta-GGAs": [{"method": "LAK", "program": "VASP 6.6.1", "notes": ["Its formation energy is from hcp Sc (space group P6_3/mmc, ferromagnetic in LAK, unlike the real metal) and fcc Ir (space group Fm-3m)."], "values": {"formation energy": -0.828}, "minus_measured": {"formation energy": -0.141}, "volume_above_measured_percent": 2.5}, {"method": "MS2", "program": "VASP 6.6.1", "notes": ["Its formation energy is from hcp Sc (space group P6_3/mmc, ferromagnetic in MS2, unlike the real metal) and fcc Ir (space group Fm-3m)."], "values": {"formation energy": -0.721}, "minus_measured": {"formation energy": -0.034}, "volume_above_measured_percent": -0.9}, {"method": "revTPSS", "program": "VASP 6.6.1", "notes": ["In our tests this functional took one or more elements, which it isn't run on, to energies that seem too low by over 0.1 eV per atom. A compound could do the same."], "values": {"formation energy": -0.686}, "minus_measured": {"formation energy": 0.001}, "volume_above_measured_percent": -0.7}, {"method": "r²SCAN", "program": "our DFT code", "values": {"formation energy": -0.811, "cohesive energy": 6.9}, "minus_measured": {"formation energy": -0.124, "cohesive energy": 0.31}, "volume_above_measured_percent": 0.4, "vCPU_hours": 0.042, "longest_run": "Our DFT code, r²SCAN single point (6 atoms, 1,024 k-points): 6 s on 4 vCPUs (AMD EPYC)"}, {"method": "r²SCAN", "program": "VASP 6.6.1", "values": {"formation energy": -0.815, "cohesive energy": 6.88}, "minus_measured": {"formation energy": -0.128, "cohesive energy": 0.29}, "volume_above_measured_percent": 0.4}, {"method": "r²SCAN", "program": "ABINIT 10.8.3", "values": {"formation energy": -0.817}, "minus_measured": {"formation energy": -0.13}, "volume_above_measured_percent": 0.7}, {"method": "r²SCAN+D3", "program": "our DFT code", "notes": ["Its formation energy is from hcp Sc (space group P6_3/mmc, ferromagnetic in r²SCAN+D3, unlike the real metal; the moments lower it by about 40 meV per atom) and fcc Ir (space group Fm-3m)."], "values": {"formation energy": -0.806}, "minus_measured": {"formation energy": -0.119}, "volume_above_measured_percent": -0.7, "vCPU_hours": 0.047, "longest_run": "Our DFT code, r²SCAN+D3 single point with band energies (6 atoms, 432 k-points, bands at 96 k-points): 8 s on 4 vCPUs (Intel Xeon)"}, {"method": "r²SCAN+D4", "program": "our DFT code", "notes": ["Its formation energy is from hcp Sc (space group P6_3/mmc, ferromagnetic in r²SCAN+D4, unlike the real metal; the moments lower it by about 40 meV per atom) and fcc Ir (space group Fm-3m)."], "values": {"formation energy": -0.807}, "minus_measured": {"formation energy": -0.12}, "volume_above_measured_percent": -0.4, "vCPU_hours": 0.046, "longest_run": "Our DFT code, r²SCAN+D4 relaxation (6 atoms, 7×7×7 k-mesh, 5 steps): 7 s on 4 vCPUs (Intel Xeon)"}, {"method": "r²SCAN+rVV10", "program": "our DFT code", "notes": ["Its formation energy is from hcp Sc (space group P6_3/mmc, ferromagnetic in r²SCAN+rVV10, unlike the real metal; the moments lower it by about 40 meV per atom) and fcc Ir (space group Fm-3m)."], "values": {"formation energy": -0.783, "cohesive energy": 7.25}, "minus_measured": {"formation energy": -0.096, "cohesive energy": 0.66}, "volume_above_measured_percent": -0.4, "vCPU_hours": 0.052, "longest_run": "Our DFT code, r²SCAN+rVV10 relaxation (6 atoms, 7×7×7 k-mesh, 5 steps): 7 s on 4 vCPUs (Intel Xeon)"}, {"method": "SCAN", "program": "VASP 6.6.1", "notes": ["Its formation energy is from hcp Sc (space group P6_3/mmc, ferromagnetic in SCAN, unlike the real metal) and fcc Ir (space group Fm-3m)."], "values": {"formation energy": -0.921}, "minus_measured": {"formation energy": -0.234}, "volume_above_measured_percent": -1.9}, {"method": "r²SCAN+rVV10, corrected for spin–orbit coupling", "program": "our DFT code", "structure_from": "r²SCAN+rVV10", "spin_orbit_shift_from": {"formation energy": "r²SCAN+rVV10+SOC in our DFT code", "cohesive energy": "r²SCAN+rVV10+SOC in our DFT code"}, "notes": ["Its formation energy is from hcp Sc (space group P6_3/mmc, ferromagnetic in r²SCAN+rVV10, unlike the real metal; the moments lower it by about 40 meV per atom) and fcc Ir (space group Fm-3m)."], "values": {"formation energy": -0.797, "cohesive energy": 6.77}, "minus_measured": {"formation energy": -0.11, "cohesive energy": 0.18}, "vCPU_hours": 0.036, "longest_run": "Our DFT code, r²SCAN+rVV10+SOC single point with density of states (6 atoms, 6×6×6 k-mesh, 12×12×12 k-mesh for the density of states): 8 s on 16 vCPUs (Intel Xeon)"}, {"method": "r²SCAN, corrected for spin–orbit coupling", "program": "our DFT code", "structure_from": "r²SCAN", "spin_orbit_shift_from": {"formation energy": "r²SCAN+SOC in our DFT code", "cohesive energy": "r²SCAN+SOC in our DFT code"}, "values": {"formation energy": -0.825, "cohesive energy": 6.42}, "minus_measured": {"formation energy": -0.138, "cohesive energy": -0.17}, "vCPU_hours": 0.031, "longest_run": "Our DFT code, r²SCAN+SOC single point with density of states (6 atoms, 6×6×6 k-mesh, 12×12×12 k-mesh for the density of states): 7 s on 16 vCPUs (AMD EPYC)"}], "hybrid functionals": [{"method": "B3LYP", "program": "our DFT code", "notes": ["Its formation energy is from hcp Sc (space group P6_3/mmc, ferromagnetic in the lowest state that our search found in B3LYP, unlike the real metal) and fcc Ir (space group Fm-3m)."], "values": {"formation energy": -0.928}, "minus_measured": {"formation energy": -0.241}, "volume_above_measured_percent": 3.3, "vCPU_hours": 0.72, "longest_run": "Our DFT code, B3LYP single point (6 atoms, 5×5×5 k-mesh, spin-polarised): 50 s on 16 vCPUs (Intel Xeon)"}, {"method": "HSE06", "program": "our DFT code", "notes": ["Its formation energy is from hcp Sc (space group P6_3/mmc, ferromagnetic in the lowest state that our search found in HSE06, unlike the real metal; the moments lower it by about 60 meV per atom) and fcc Ir (space group Fm-3m)."], "values": {"formation energy": -0.811}, "minus_measured": {"formation energy": -0.124}, "volume_above_measured_percent": -0.4, "vCPU_hours": 1.1, "longest_run": "Our DFT code, HSE06 single point (6 atoms, 5×5×5 k-mesh, spin-polarised): 91 s on 16 vCPUs (AMD EPYC)"}, {"method": "HSE06", "program": "VASP 6.6.1", "notes": ["Its formation energy is from hcp Sc (space group P6_3/mmc, ferromagnetic in the lowest state that our search found in HSE06, unlike the real metal; the moments lower it by about 60 meV per atom) and fcc Ir (space group Fm-3m)."], "values": {"formation energy": -0.83}, "minus_measured": {"formation energy": -0.143}, "volume_above_measured_percent": -0.2}, {"method": "HSE06+D3", "program": "our DFT code", "notes": ["Its formation energy is from hcp Sc (space group P6_3/mmc, ferromagnetic in the lowest state that our search found in HSE06+D3, unlike the real metal; the moments lower it by about 60 meV per atom) and fcc Ir (space group Fm-3m)."], "values": {"formation energy": -0.801}, "minus_measured": {"formation energy": -0.114}, "volume_above_measured_percent": -3.7, "vCPU_hours": 0.69, "longest_run": "Our DFT code, HSE06+D3 single point (6 atoms, 5×5×5 k-mesh, spin-polarised): 59 s on 16 vCPUs (AMD EPYC)"}, {"method": "HSEsol", "program": "our DFT code", "notes": ["Its formation energy is from hcp Sc (space group P6_3/mmc, ferromagnetic in the lowest state that our search found in HSEsol, unlike the real metal) and fcc Ir (space group Fm-3m)."], "values": {"formation energy": -0.809}, "minus_measured": {"formation energy": -0.122}, "volume_above_measured_percent": -2.3, "vCPU_hours": 0.53, "longest_run": "Our DFT code, HSEsol relaxation (6 atoms, 5×5×5 k-mesh, 5 steps): 51 s on 16 vCPUs (Intel Xeon)"}, {"method": "PBE0", "program": "our DFT code", "notes": ["Its formation energy is from hcp Sc (space group P6_3/mmc, ferromagnetic in the lowest state that our search found in PBE0, unlike the real metal) and fcc Ir (space group Fm-3m)."], "values": {"formation energy": -0.818}, "minus_measured": {"formation energy": -0.131}, "volume_above_measured_percent": -0.3, "vCPU_hours": 0.85, "longest_run": "Our DFT code, PBE0 relaxation (6 atoms, 5×5×5 k-mesh, 4 steps): 54 s on 16 vCPUs (Intel Xeon)"}, {"method": "r²SCAN0", "program": "our DFT code", "notes": ["Its formation energy is from hcp Sc (space group P6_3/mmc, ferromagnetic in the lowest state that our search found in r²SCAN0, unlike the real metal) and fcc Ir (space group Fm-3m)."], "values": {"formation energy": -0.881}, "minus_measured": {"formation energy": -0.194}, "volume_above_measured_percent": -1.3, "vCPU_hours": 1.0, "longest_run": "Our DFT code, r²SCAN0 single point (6 atoms, 5×5×5 k-mesh, spin-polarised): 1.8 min on 16 vCPUs (Intel Xeon)"}, {"method": "r²SCANh", "program": "our DFT code", "notes": ["Its formation energy is from hcp Sc (space group P6_3/mmc, ferromagnetic in the lowest state that our search found in r²SCANh, unlike the real metal; the moments lower it by about 75 meV per atom) and fcc Ir (space group Fm-3m)."], "values": {"formation energy": -0.84}, "minus_measured": {"formation energy": -0.153}, "volume_above_measured_percent": -0.3, "vCPU_hours": 0.93, "longest_run": "Our DFT code, r²SCANh relaxation (6 atoms, 5×5×5 k-mesh, 4 steps): 75 s on 16 vCPUs (AMD EPYC)"}, {"method": "HSE06, corrected for spin–orbit coupling", "program": "our DFT code", "structure_from": "HSE06", "spin_orbit_shift_from": {"formation energy": "r²SCAN+SOC in our DFT code"}, "notes": ["Its formation energy is from hcp Sc (space group P6_3/mmc, ferromagnetic in the lowest state that our search found in HSE06, unlike the real metal; the moments lower it by about 60 meV per atom) and fcc Ir (space group Fm-3m)."], "values": {"formation energy": -0.826}, "minus_measured": {"formation energy": -0.139}, "vCPU_hours": 0.036, "longest_run": "Our DFT code, r²SCAN+SOC single point with density of states (6 atoms, 6×6×6 k-mesh, 12×12×12 k-mesh for the density of states): 8 s on 16 vCPUs (Intel Xeon)"}], "the RPA": [{"method": "RPA", "program": "VASP 6.6.1", "structure_from": "r²SCAN", "uncertainty_of_the_calculation": {"formation energy": 0.04, "cohesive energy": 0.2}, "notes": ["The RPA's orbitals, r²SCAN's and not PBEsol's, were chosen here partly because they matched measured energies and volumes slightly better, in tests that may have included this crystal."], "values": {"formation energy": -0.72, "cohesive energy": 6.87}, "minus_measured": {"formation energy": -0.03, "cohesive energy": 0.28}}]}, "without_a_value": [{"methods": ["r²SCAN-L in VASP"], "why": "Our set-up doesn't run it."}, {"methods": ["OFR2 in VASP"], "why": "Our set-up doesn't run it."}, {"methods": ["AFQMC on cohesion, on r²SCAN in our DFT code"], "why": "Our set-up doesn't run it: As it's set up here, AFQMC walks closed shells at one k-point, so it takes only an insulator without moments, and this crystal isn't one."}, {"methods": ["diffusion Monte Carlo on cohesion, on r²SCAN in our DFT code"], "why": "Our set-up doesn't run it: As it's set up here, diffusion Monte Carlo takes only an insulator without moments, and this crystal isn't one."}]}